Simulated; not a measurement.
{"formula": "As2Te3", "space_group": "C2/m", "property": "cell", "units": {"volume": "Å³ per atom", "a": "Å", "b": "Å", "c": "Å", "β": "degrees"}, "notes": ["The measured volume is a single paper's, mostly at room temperature, and other papers' can differ from it by 1 or 2%.", "A calculated cell leaves out zero-point and thermal expansion, unless its method names them.", "The starting structure is a measured one from the Crystallography Open Database, with 10 atoms in the primitive cell.", "The measured cell has been carried to the calculated one's setting, which needn't be its paper's.", "A method without structure_from relaxed the crystal itself. Its time sums all of its runs on this crystal, with any search of magnetic orders. A method with structure_from starts from that ground state, whose runs its time leaves out, and so does one with relaxed_again_from, which then relaxes the crystal by its own method. Runs on elements and free atoms, which many crystals share, are mostly left out too. Machines differ, so like runs' times can differ severalfold. K-points are counted before symmetry."], "caution": "Some of these results are doubtful; see the notes after them.", "measured": [{"quantity": "volume", "value": 28.34, "conditions": "at 300 K", "source": "Morin et al., Inorganic Chemistry 54, 9936, 2015; COD 9017478"}, {"quantity": "a", "value": 14.337, "conditions": "at 300 K", "source": "Morin et al., Inorganic Chemistry 54, 9936, 2015; COD 9017478"}, {"quantity": "b", "value": 4.015, "conditions": "at 300 K", "source": "Morin et al., Inorganic Chemistry 54, 9936, 2015; COD 9017478"}, {"quantity": "c", "value": 9.887, "conditions": "at 300 K", "source": "Morin et al., Inorganic Chemistry 54, 9936, 2015; COD 9017478"}, {"quantity": "β", "value": 95.06, "conditions": "at 300 K", "source": "Morin et al., Inorganic Chemistry 54, 9936, 2015; COD 9017478"}], "calculated": {"the local density approximation": [{"method": "LDA", "program": "our DFT code", "values": {"volume": 26.83, "a": 13.946, "b": 4.006, "c": 9.667, "β": 96.41}, "minus_measured": {"volume": -1.51, "a": -0.391, "b": -0.009, "c": -0.22, "β": 1.35}, "volume_above_measured_percent": -5.3, "vCPU_hours": 0.31, "longest_run": "Our DFT code, LDA relaxation (10 atoms, 40 k-points, 6 steps): 29 s on 4 vCPUs (Intel Xeon)"}], "GGAs": [{"method": "AM05", "program": "VASP 6.6.1", "values": {"volume": 28.38, "a": 14.471, "b": 4.016, "c": 9.812, "β": 95.43}, "minus_measured": {"volume": 0.04, "a": 0.134, "b": 0.001, "c": -0.075, "β": 0.37}, "volume_above_measured_percent": 0.1}, {"method": "BLYP", "program": "our DFT code", "caution": "Some of these results are doubtful; see the notes after them.", "values": {"volume": 65.59}, "minus_measured": {"volume": 37.25}, "volume_above_measured_percent": 131.4, "vCPU_hours": 1.2, "longest_run": "Our DFT code, BLYP relaxation (10 atoms, 40 k-points, 23 steps): 75 s on 16 vCPUs (Intel Xeon)"}, {"method": "PBE", "program": "our DFT code", "values": {"volume": 30.85, "a": 15.006, "b": 4.07, "c": 10.154, "β": 95.67}, "minus_measured": {"volume": 2.51, "a": 0.669, "b": 0.055, "c": 0.267, "β": 0.61}, "volume_above_measured_percent": 8.9, "vCPU_hours": 0.36, "longest_run": "Our DFT code, PBE relaxation (10 atoms, 81 k-points, 10 steps): 34 s on 16 vCPUs (Intel Xeon)"}, {"method": "PBEsol", "program": "our DFT code", "values": {"volume": 27.61, "a": 14.144, "b": 4.024, "c": 9.757, "β": 96.15}, "minus_measured": {"volume": -0.73, "a": -0.193, "b": 0.009, "c": -0.13, "β": 1.09}, "volume_above_measured_percent": -2.6, "vCPU_hours": 0.42, "longest_run": "Our DFT code, PBEsol relaxation (10 atoms, 81 k-points, 10 steps): 31 s on 16 vCPUs (Intel Xeon)"}, {"method": "revPBE", "program": "our DFT code", "caution": "Some of these results are doubtful; see the notes after them.", "values": {"volume": 46.07}, "minus_measured": {"volume": 17.73}, "volume_above_measured_percent": 62.5, "vCPU_hours": 0.46, "longest_run": "Our DFT code, revPBE relaxation (10 atoms, 81 k-points, 21 steps): 41 s on 16 vCPUs (Intel Xeon)"}, {"method": "RPBE", "program": "our DFT code", "caution": "Some of these results are doubtful; see the notes after them.", "values": {"volume": 42.56}, "minus_measured": {"volume": 14.22}, "volume_above_measured_percent": 50.2, "vCPU_hours": 0.36, "longest_run": "Our DFT code, RPBE relaxation (10 atoms, 81 k-points, 16 steps): 32 s on 16 vCPUs (Intel Xeon)"}], "GGAs with dispersion forces": [{"method": "BEEF-vdW", "program": "VASP 6.6.1", "values": {"volume": 31.74, "a": 15.073, "b": 4.085, "c": 10.35, "β": 94.97}, "minus_measured": {"volume": 3.4, "a": 0.736, "b": 0.07, "c": 0.463, "β": -0.09}, "volume_above_measured_percent": 12.0}, {"method": "optB86b-vdW", "program": "VASP 6.6.1", "values": {"volume": 28.59, "a": 14.34, "b": 4.064, "c": 9.868, "β": 96.09}, "minus_measured": {"volume": 0.25, "a": 0.003, "b": 0.049, "c": -0.019, "β": 1.03}, "volume_above_measured_percent": 0.9}, {"method": "optB88-vdW", "program": "VASP 6.6.1", "values": {"volume": 29.85, "a": 14.569, "b": 4.096, "c": 10.061, "β": 96.03}, "minus_measured": {"volume": 1.51, "a": 0.232, "b": 0.081, "c": 0.174, "β": 0.97}, "volume_above_measured_percent": 5.3}, {"method": "PBE+D3", "program": "our DFT code", "values": {"volume": 27.49, "a": 14.075, "b": 4.033, "c": 9.746, "β": 96.25}, "minus_measured": {"volume": -0.85, "a": -0.262, "b": 0.018, "c": -0.141, "β": 1.19}, "volume_above_measured_percent": -3.0, "vCPU_hours": 0.33, "longest_run": "Our DFT code, PBE+D3 single point with band energies (10 atoms, 96 k-points, bands at 140 k-points): 21 s on 16 vCPUs (Intel Xeon)"}, {"method": "rev-vdW-DF2", "program": "VASP 6.6.1", "values": {"volume": 28.75, "a": 14.348, "b": 4.073, "c": 9.899, "β": 96.25}, "minus_measured": {"volume": 0.41, "a": 0.011, "b": 0.058, "c": 0.012, "β": 1.19}, "volume_above_measured_percent": 1.4}, {"method": "revPBE+D3", "program": "our DFT code", "values": {"volume": 26.4, "a": 13.853, "b": 4.008, "c": 9.568, "β": 96.35}, "minus_measured": {"volume": -1.94, "a": -0.484, "b": -0.007, "c": -0.319, "β": 1.29}, "volume_above_measured_percent": -6.9, "vCPU_hours": 0.42, "longest_run": "Our DFT code, revPBE+D3 relaxation (10 atoms, 40 k-points, 6 steps): 27 s on 4 vCPUs (Intel Xeon)"}, {"method": "rVV10", "program": "VASP 6.6.1", "values": {"volume": 30.66, "a": 14.585, "b": 4.138, "c": 10.226, "β": 96.48}, "minus_measured": {"volume": 2.32, "a": 0.248, "b": 0.123, "c": 0.339, "β": 1.42}, "volume_above_measured_percent": 8.2}, {"method": "vdW-DF-cx", "program": "VASP 6.6.1", "values": {"volume": 27.7, "a": 14.161, "b": 4.042, "c": 9.734, "β": 96.15}, "minus_measured": {"volume": -0.64, "a": -0.176, "b": 0.027, "c": -0.153, "β": 1.09}, "volume_above_measured_percent": -2.3}, {"method": "vdW-DF2", "program": "VASP 6.6.1", "values": {"volume": 34.81, "a": 15.337, "b": 4.233, "c": 10.796, "β": 96.61}, "minus_measured": {"volume": 6.47, "a": 1.0, "b": 0.218, "c": 0.909, "β": 1.55}, "volume_above_measured_percent": 22.8}, {"method": "vdW-DF3-opt2", "program": "VASP 6.6.1", "values": {"volume": 28.5, "a": 14.299, "b": 4.071, "c": 9.851, "β": 96.3}, "minus_measured": {"volume": 0.16, "a": -0.038, "b": 0.056, "c": -0.036, "β": 1.24}, "volume_above_measured_percent": 0.5}], "meta-GGAs": [{"method": "LAK", "program": "VASP 6.6.1", "values": {"volume": 33.83, "a": 15.467, "b": 4.08, "c": 10.736, "β": 92.94}, "minus_measured": {"volume": 5.49, "a": 1.13, "b": 0.065, "c": 0.849, "β": -2.12}, "volume_above_measured_percent": 19.4}, {"method": "MS2", "program": "VASP 6.6.1", "values": {"volume": 28.08, "a": 14.425, "b": 4.005, "c": 9.765, "β": 95.36}, "minus_measured": {"volume": -0.26, "a": 0.088, "b": -0.01, "c": -0.122, "β": 0.3}, "volume_above_measured_percent": -0.9}, {"method": "OFR2", "program": "VASP 6.6.1", "values": {"volume": 28.54, "a": 14.463, "b": 4.013, "c": 9.876, "β": 95.28}, "minus_measured": {"volume": 0.2, "a": 0.126, "b": -0.002, "c": -0.011, "β": 0.22}, "volume_above_measured_percent": 0.7}, {"method": "revTPSS", "program": "VASP 6.6.1", "values": {"volume": 28.58, "a": 14.545, "b": 4.008, "c": 9.832, "β": 94.18}, "minus_measured": {"volume": 0.24, "a": 0.208, "b": -0.007, "c": -0.055, "β": -0.88}, "volume_above_measured_percent": 0.8}, {"method": "r²SCAN", "program": "our DFT code", "values": {"volume": 30.81, "a": 15.037, "b": 4.03, "c": 10.194, "β": 94.02}, "minus_measured": {"volume": 2.47, "a": 0.7, "b": 0.015, "c": 0.307, "β": -1.04}, "volume_above_measured_percent": 8.7, "vCPU_hours": 0.35, "longest_run": "Our DFT code, r²SCAN single point with band energies (10 atoms, 80 k-points, bands at 141 k-points): 23 s on 16 vCPUs (AMD EPYC)"}, {"method": "r²SCAN", "program": "VASP 6.6.1", "values": {"volume": 30.77, "a": 15.045, "b": 4.029, "c": 10.179, "β": 94.01}, "minus_measured": {"volume": 2.43, "a": 0.708, "b": 0.014, "c": 0.292, "β": -1.05}, "volume_above_measured_percent": 8.6}, {"method": "r²SCAN+D3", "program": "our DFT code", "values": {"volume": 29.18, "a": 14.595, "b": 4.018, "c": 9.989, "β": 94.86}, "minus_measured": {"volume": 0.84, "a": 0.258, "b": 0.003, "c": 0.102, "β": -0.2}, "volume_above_measured_percent": 3.0, "vCPU_hours": 0.67, "longest_run": "Our DFT code, r²SCAN+D3 single point (10 atoms, 36 k-points, spin-polarised): 47 s on 4 vCPUs (Intel Xeon)"}, {"method": "r²SCAN+D4", "program": "our DFT code", "values": {"volume": 29.57, "a": 14.699, "b": 4.021, "c": 10.038, "β": 94.68}, "minus_measured": {"volume": 1.23, "a": 0.362, "b": 0.006, "c": 0.151, "β": -0.38}, "volume_above_measured_percent": 4.3, "vCPU_hours": 0.29, "H100_GPU_hours": 0.00096, "longest_run": "Our DFT code, r²SCAN+D4 single point with band energies (10 atoms, 96 k-points, bands at 86 k-points): 35 s on 4 vCPUs (Intel Xeon Platinum 8488C)"}, {"method": "r²SCAN+rVV10", "program": "our DFT code", "values": {"volume": 29.29, "a": 14.624, "b": 4.022, "c": 9.994, "β": 94.77}, "minus_measured": {"volume": 0.95, "a": 0.287, "b": 0.007, "c": 0.107, "β": -0.29}, "volume_above_measured_percent": 3.3, "vCPU_hours": 0.41, "longest_run": "Our DFT code, r²SCAN+rVV10 relaxation (10 atoms, 81 k-points, 10 steps): 37 s on 16 vCPUs (AMD EPYC)"}, {"method": "SCAN", "program": "VASP 6.6.1", "values": {"volume": 29.61, "a": 14.783, "b": 4.028, "c": 9.98, "β": 94.92}, "minus_measured": {"volume": 1.27, "a": 0.446, "b": 0.013, "c": 0.093, "β": -0.14}, "volume_above_measured_percent": 4.5}, {"method": "r²SCAN+rVV10, at 300 K with vibrations", "program": "Our DFT code; the learned potential PET-OMAD; the learned potential PET-MAD; the learned potential PET-OMat", "structure_from": "r²SCAN+rVV10", "calculation": "quasi-harmonic phonons", "notes": ["Learned potentials only chose its wavevectors and screened its stability."], "values": {"volume": 29.62}, "details": {"volume": "and 29.29 without them"}, "minus_measured": {"volume": 1.28}, "vCPU_hours": 85, "longest_run": "Our DFT code, r²SCAN+rVV10 single point (40 atoms, 64 k-points): 6.5 min on 16 vCPUs (Intel Xeon)"}], "hybrid functionals": [{"method": "B3LYP", "program": "our DFT code", "caution": "Some of these results are doubtful; see the notes after them.", "values": {"volume": 62.76}, "minus_measured": {"volume": 34.42}, "volume_above_measured_percent": 121.4, "vCPU_hours": 7.4, "longest_run": "Our DFT code, B3LYP relaxation (10 atoms, 36 k-points, 28 steps): 17 min on 16 vCPUs (Intel Xeon)"}, {"method": "HSE06+D3", "program": "our DFT code", "values": {"volume": 26.57, "a": 13.965, "b": 3.961, "c": 9.651, "β": 95.46}, "minus_measured": {"volume": -1.77, "a": -0.372, "b": -0.054, "c": -0.236, "β": 0.4}, "volume_above_measured_percent": -6.3, "vCPU_hours": 1.8, "longest_run": "Our DFT code, HSE06 single point with band energies (10 atoms, 60 k-points, bands at 10 k-points): 87 s on 16 vCPUs (Intel Xeon)"}, {"method": "HSEsol", "program": "our DFT code", "values": {"volume": 28.12, "a": 14.403, "b": 3.979, "c": 9.848, "β": 94.78}, "minus_measured": {"volume": -0.22, "a": 0.066, "b": -0.036, "c": -0.039, "β": -0.28}, "volume_above_measured_percent": -0.8, "vCPU_hours": 8.2, "longest_run": "Our DFT code, HSEsol relaxation (10 atoms, 36 k-points, 9 steps): 20 min on 16 vCPUs (Intel Xeon)"}, {"method": "PBE0", "program": "our DFT code", "values": {"volume": 30.46, "a": 15.03, "b": 3.994, "c": 10.173, "β": 93.89}, "minus_measured": {"volume": 2.12, "a": 0.693, "b": -0.021, "c": 0.286, "β": -1.17}, "volume_above_measured_percent": 7.5, "vCPU_hours": 1.7, "longest_run": "Our DFT code, PBE0 relaxation (10 atoms, 36 k-points, 9 steps): 2.3 min on 16 vCPUs (AMD EPYC)"}, {"method": "r²SCAN0", "program": "our DFT code", "values": {"volume": 30.99, "a": 15.202, "b": 3.975, "c": 10.268, "β": 92.62}, "minus_measured": {"volume": 2.65, "a": 0.865, "b": -0.04, "c": 0.381, "β": -2.44}, "volume_above_measured_percent": 9.3, "vCPU_hours": 1.6, "longest_run": "Our DFT code, r²SCAN0 relaxation (10 atoms, 36 k-points, 8 steps): 2.2 min on 16 vCPUs (AMD EPYC)"}, {"method": "r²SCANh", "program": "our DFT code", "values": {"volume": 30.87, "a": 15.102, "b": 4.007, "c": 10.222, "β": 93.38}, "minus_measured": {"volume": 2.53, "a": 0.765, "b": -0.008, "c": 0.335, "β": -1.68}, "volume_above_measured_percent": 8.9, "vCPU_hours": 1.8, "longest_run": "Our DFT code, r²SCANh relaxation (10 atoms, 36 k-points, 10 steps): 99 s on 16 vCPUs (AMD EPYC)"}]}, "without_a_value": [{"methods": ["AFQMC on the volume"], "why": "It ran, and gave no value of this that we count. Its report says: Volume by AFQMC: no value, since the walk, which has no constraint, lost its mean phase in this supercell, so that its energy may be off by more than its error."}], "notes_on_the_results": {"notes_on_several_methods": [{"methods": ["BLYP", "revPBE", "RPBE", "B3LYP"], "note": "Its relaxation moved far from the starting structure, so its bonding may differ from the real crystal's."}, {"methods": ["BLYP", "revPBE", "RPBE", "B3LYP"], "note": "Its layers, chains or molecules are all but unbound in this functional, so its volume probably depends on where the relaxation stopped."}]}}